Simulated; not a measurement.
{"formula": "ZnSb", "space_group": "Pbca", "property": "permittivity and refractive index", "units": {}, "notes": ["An index that is measured with visible or near-infrared light lies above its long-wavelength limit, and the more so the nearer the light is to the gap.", "The starting structure is a measured one from the Crystallography Open Database, with 16 atoms in the primitive cell.", "A method without structure_from relaxed the crystal itself. Its time sums all of its runs on this crystal, with any search of magnetic orders. A method with structure_from starts from that ground state, whose runs its time leaves out, and so does one with relaxed_again_from, which then relaxes the crystal by its own method. Runs on elements and free atoms, which many crystals share, are mostly left out too. Machines differ, so like runs' times can differ severalfold. K-points are counted before symmetry."], "measured": [{"quantity": "refractive index along a", "value": 4.51, "conditions": "for light polarised along a, in the mid-infrared, by interference fringes in transmission, on a single crystal", "source": "Carlson, thesis, 1967", "remark": "In this crystal's measurements, a, b and c should be those of about 6.22, 7.74 and 8.12 Å. They haven't been renamed to suit the calculated cell, which may name its axes otherwise, as may the papers."}, {"quantity": "refractive index along b", "value": 4.25, "conditions": "for light polarised along b, in the mid-infrared, by interference fringes in transmission, on a single crystal", "source": "Carlson, thesis, 1967", "remark": "In this crystal's measurements, a, b and c should be those of about 6.22, 7.74 and 8.12 Å. They haven't been renamed to suit the calculated cell, which may name its axes otherwise, as may the papers."}, {"quantity": "refractive index along c", "value": 4.3, "conditions": "for light polarised along c, in the mid-infrared, by interference fringes in transmission, on a single crystal", "source": "Carlson, thesis, 1967", "remark": "In this crystal's measurements, a, b and c should be those of about 6.22, 7.74 and 8.12 Å. They haven't been renamed to suit the calculated cell, which may name its axes otherwise, as may the papers."}], "calculated": {"hybrid functionals": [{"method": "r²SCAN with independent particles and HSE06's gap, at long wavelengths", "program": "dft", "structure_from": "r²SCAN", "calculation": "an absorption spectrum", "qualified_as": {"refractive index": "a mean over directions; where the measurement's wavelength isn't given"}, "values": {"refractive index": 4.42}, "vCPU_hours": 2.4, "longest_run": "r²SCAN single point with independent-particle optics (16 atoms, 96 k-points, 72 empty bands): 12 min on 4 vCPUs (AMD EPYC)"}]}}